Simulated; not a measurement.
{"formula": "Cr3Si", "space_group": "Pm-3n", "property": "cell", "units": {"volume": "Å³ per atom", "a": "Å"}, "notes": ["The measured volume is a single paper's, mostly at room temperature, and other papers' can differ from it by 1 or 2%.", "A calculated cell leaves out zero-point and thermal expansion, unless its method names them.", "The starting structure is a measured one from the Crystallography Open Database, with 8 atoms in the primitive cell.", "Each ground state has the lowest of a few collinear magnetic orders, which needn't be the real crystal's.", "A method without structure_from relaxed the crystal itself. Its time sums all of its runs on this crystal, with any search of magnetic orders. A method with structure_from starts from that ground state, whose runs its time leaves out, and so does one with relaxed_again_from, which then relaxes the crystal by its own method. Runs on elements and free atoms, which many crystals share, are mostly left out too. Machines differ, so like runs' times can differ severalfold. K-points are counted before symmetry."], "measured": [{"quantity": "volume", "value": 11.81, "conditions": "at an unlisted temperature", "source": "Arkiv foer Kemi, Mineralogi och Geologi, A 11, 1, 1933; COD 1010032", "remark": "Cells that old were often given in kX units, and so may be 0.2% too short."}, {"quantity": "a", "value": 4.555, "conditions": "at an unlisted temperature", "source": "Arkiv foer Kemi, Mineralogi och Geologi, A 11, 1, 1933; COD 1010032"}], "calculated": {"learned potentials": [{"method": "MACE-MPA-0 (a learned potential that was trained on PBE), at its own relaxed structure and not DFT's", "program": "UPET 0.3.1; MACE 0.3.16; ASE 3.30", "calculation": "a look by learned potentials", "values": {"volume": 11.39}, "minus_measured": {"volume": -0.42}, "vCPU_hours": 0.21, "longest_run": "The learned potentials MACE-MPA-0, PET-MAD, PET-OMat and PET-OMATPES, relaxation in each (16 atoms): 30 s on 4 vCPUs (AMD EPYC)", "time_is_shared_with": ["PET-OMATPES", "PET-OMat"]}, {"method": "PET-OMat (a learned potential that was trained on PBE), at its own relaxed structure and not DFT's", "program": "UPET 0.3.1; MACE 0.3.16; ASE 3.30", "calculation": "a look by learned potentials", "values": {"volume": 11.49}, "minus_measured": {"volume": -0.32}, "vCPU_hours": 0.21, "longest_run": "The learned potentials MACE-MPA-0, PET-MAD, PET-OMat and PET-OMATPES, relaxation in each (16 atoms): 30 s on 4 vCPUs (AMD EPYC)", "time_is_shared_with": ["PET-OMATPES", "MACE-MPA-0"]}, {"method": "PET-OMATPES (a learned potential that was trained on r²SCAN), at its own relaxed structure and not DFT's", "program": "UPET 0.3.1; MACE 0.3.16; ASE 3.30", "calculation": "a look by learned potentials", "values": {"volume": 11.27}, "minus_measured": {"volume": -0.54}, "vCPU_hours": 0.21, "longest_run": "The learned potentials MACE-MPA-0, PET-MAD, PET-OMat and PET-OMATPES, relaxation in each (16 atoms): 30 s on 4 vCPUs (AMD EPYC)", "time_is_shared_with": ["PET-OMat", "MACE-MPA-0"]}], "the local density approximation": [{"method": "LDA", "program": "our DFT code", "values": {"volume": 10.85, "a": 4.427}, "minus_measured": {"volume": -0.96, "a": -0.128}, "volume_above_measured_percent": -8.2, "magnetic_order": "none", "vCPU_hours": 1.0, "longest_run": "Our DFT code, LDA single point (16 atoms, 250 k-points, spin-polarised, light settings): 2.6 min on 4 vCPUs (Intel Xeon)"}], "GGAs": [{"method": "AM05", "program": "VASP 6.6.1", "values": {"volume": 11.1, "a": 4.461}, "minus_measured": {"volume": -0.71, "a": -0.094}, "volume_above_measured_percent": -6.0, "magnetic_order": "none"}, {"method": "BLYP", "program": "our DFT code", "values": {"volume": 11.89, "a": 4.565}, "minus_measured": {"volume": 0.08, "a": 0.01}, "volume_above_measured_percent": 0.6, "magnetic_order": "none", "vCPU_hours": 1.4, "longest_run": "Our DFT code, BLYP single point (16 atoms, 250 k-points, spin-polarised, light settings): 3.0 min on 4 vCPUs (Intel Xeon)"}, {"method": "PBE", "program": "VASP 6.6.1", "values": {"volume": 11.49, "a": 4.513}, "minus_measured": {"volume": -0.32, "a": -0.042}, "volume_above_measured_percent": -2.7, "magnetic_order": "none"}, {"method": "PBE", "program": "our DFT code", "values": {"volume": 11.49, "a": 4.513}, "minus_measured": {"volume": -0.32, "a": -0.042}, "volume_above_measured_percent": -2.8, "magnetic_order": "none", "vCPU_hours": 0.84, "longest_run": "Our DFT code, PBE single point (16 atoms, 250 k-points, spin-polarised, light settings): 2.4 min on 4 vCPUs (Intel Xeon)"}, {"method": "PBEsol", "program": "our DFT code", "values": {"volume": 11.13, "a": 4.465}, "minus_measured": {"volume": -0.68, "a": -0.09}, "volume_above_measured_percent": -5.8, "magnetic_order": "none", "vCPU_hours": 1.1, "longest_run": "Our DFT code, PBEsol single point (16 atoms, 250 k-points, spin-polarised, light settings): 3.0 min on 4 vCPUs (Intel Xeon)"}, {"method": "PBEsol", "program": "VASP 6.6.1", "values": {"volume": 11.14, "a": 4.467}, "minus_measured": {"volume": -0.67, "a": -0.088}, "volume_above_measured_percent": -5.7, "magnetic_order": "none"}, {"method": "revPBE", "program": "our DFT code", "values": {"volume": 11.65, "a": 4.533}, "minus_measured": {"volume": -0.16, "a": -0.022}, "volume_above_measured_percent": -1.4, "magnetic_order": "none", "vCPU_hours": 1.6, "longest_run": "Our DFT code, revPBE single point (16 atoms, 250 k-points, spin-polarised, light settings): 3.1 min on 4 vCPUs (Intel Xeon)"}, {"method": "RPBE", "program": "our DFT code", "values": {"volume": 11.71, "a": 4.541}, "minus_measured": {"volume": -0.1, "a": -0.014}, "volume_above_measured_percent": -0.9, "magnetic_order": "none", "vCPU_hours": 1.4, "longest_run": "Our DFT code, RPBE single point (16 atoms, 250 k-points, spin-polarised, light settings): 2.7 min on 4 vCPUs (Intel Xeon)"}], "GGAs with dispersion forces": [{"method": "BEEF-vdW", "program": "VASP 6.6.1", "values": {"volume": 11.51, "a": 4.516}, "minus_measured": {"volume": -0.3, "a": -0.039}, "volume_above_measured_percent": -2.6, "magnetic_order": "none"}, {"method": "optB86b-vdW", "program": "VASP 6.6.1", "values": {"volume": 11.31, "a": 4.49}, "minus_measured": {"volume": -0.5, "a": -0.065}, "volume_above_measured_percent": -4.2, "magnetic_order": "none"}, {"method": "optB88-vdW", "program": "VASP 6.6.1", "values": {"volume": 11.46, "a": 4.51}, "minus_measured": {"volume": -0.35, "a": -0.045}, "volume_above_measured_percent": -3.0, "magnetic_order": "none"}, {"method": "PBE+D3", "program": "our DFT code", "values": {"volume": 11.15, "a": 4.468}, "minus_measured": {"volume": -0.66, "a": -0.087}, "volume_above_measured_percent": -5.6, "magnetic_order": "none", "vCPU_hours": 1.1, "longest_run": "Our DFT code, PBE+D3 single point (16 atoms, 250 k-points, spin-polarised, light settings): 3.2 min on 4 vCPUs (Intel Xeon)"}, {"method": "rev-vdW-DF2", "program": "VASP 6.6.1", "values": {"volume": 11.33, "a": 4.492}, "minus_measured": {"volume": -0.48, "a": -0.063}, "volume_above_measured_percent": -4.1, "magnetic_order": "none"}, {"method": "revPBE+D3", "program": "our DFT code", "values": {"volume": 10.99, "a": 4.447}, "minus_measured": {"volume": -0.82, "a": -0.108}, "volume_above_measured_percent": -7.0, "magnetic_order": "none", "vCPU_hours": 1.0, "longest_run": "Our DFT code, revPBE+D3 single point (16 atoms, 250 k-points, spin-polarised, light settings): 3.2 min on 4 vCPUs (Intel Xeon)"}, {"method": "rVV10", "program": "VASP 6.6.1", "values": {"volume": 11.61, "a": 4.528}, "minus_measured": {"volume": -0.2, "a": -0.027}, "volume_above_measured_percent": -1.8, "magnetic_order": "none"}, {"method": "vdW-DF-cx", "program": "VASP 6.6.1", "values": {"volume": 11.2, "a": 4.475}, "minus_measured": {"volume": -0.61, "a": -0.08}, "volume_above_measured_percent": -5.2, "magnetic_order": "none"}, {"method": "vdW-DF2", "program": "VASP 6.6.1", "values": {"volume": 12.04, "a": 4.584}, "minus_measured": {"volume": 0.23, "a": 0.029}, "volume_above_measured_percent": 1.9, "magnetic_order": "none"}, {"method": "vdW-DF3-opt2", "program": "VASP 6.6.1", "values": {"volume": 11.29, "a": 4.487}, "minus_measured": {"volume": -0.52, "a": -0.068}, "volume_above_measured_percent": -4.4, "magnetic_order": "none"}], "meta-GGAs": [{"method": "LAK", "program": "VASP 6.6.1", "values": {"volume": 12.73, "a": 4.67}, "minus_measured": {"volume": 0.92, "a": 0.115}, "volume_above_measured_percent": 7.8, "magnetic_order": "antiferromagnetic"}, {"method": "MS2", "program": "VASP 6.6.1", "values": {"volume": 11.21, "a": 4.476}, "minus_measured": {"volume": -0.6, "a": -0.079}, "volume_above_measured_percent": -5.1, "magnetic_order": "none"}, {"method": "OFR2", "program": "VASP 6.6.1", "values": {"volume": 11.17, "a": 4.47}, "minus_measured": {"volume": -0.64, "a": -0.085}, "volume_above_measured_percent": -5.5, "magnetic_order": "none"}, {"method": "revTPSS", "program": "VASP 6.6.1", "values": {"volume": 11.19, "a": 4.473}, "minus_measured": {"volume": -0.62, "a": -0.082}, "volume_above_measured_percent": -5.3, "magnetic_order": "none"}, {"method": "r²SCAN", "program": "our DFT code", "values": {"volume": 11.46, "a": 4.509}, "minus_measured": {"volume": -0.35, "a": -0.046}, "volume_above_measured_percent": -3.0, "magnetic_order": "antiferromagnetic", "vCPU_hours": 3.6, "longest_run": "Our DFT code, r²SCAN single point (16 atoms, 250 k-points, spin-polarised, light settings): 3.4 min on 4 vCPUs (Intel Xeon)"}, {"method": "r²SCAN", "program": "VASP 6.6.1", "values": {"volume": 11.45, "a": 4.507}, "minus_measured": {"volume": -0.36, "a": -0.048}, "volume_above_measured_percent": -3.1, "magnetic_order": "antiferromagnetic"}, {"method": "r²SCAN", "program": "ABINIT 10.8.3", "values": {"volume": 11.44, "a": 4.506}, "minus_measured": {"volume": -0.37, "a": -0.049}, "volume_above_measured_percent": -3.2, "magnetic_order": "antiferromagnetic"}, {"method": "r²SCAN+D3", "program": "our DFT code", "values": {"volume": 11.19, "a": 4.474}, "minus_measured": {"volume": -0.62, "a": -0.081}, "volume_above_measured_percent": -5.2, "magnetic_order": "antiferromagnetic, undecided", "vCPU_hours": 4.5, "longest_run": "Our DFT code, r²SCAN+D3 relaxation (8 atoms, 500 k-points, spin-polarised, 10 steps): 3.5 min on 16 vCPUs (Intel Xeon)"}, {"method": "r²SCAN+D4", "program": "our DFT code", "values": {"volume": 11.3, "a": 4.488}, "minus_measured": {"volume": -0.51, "a": -0.067}, "volume_above_measured_percent": -4.4, "magnetic_order": "antiferromagnetic", "vCPU_hours": 4.7, "longest_run": "Our DFT code, r²SCAN+D4 single point (8 atoms, 1,024 k-points, spin-polarised): 6.1 min on 4 vCPUs (Intel Xeon)"}, {"method": "r²SCAN+rVV10", "program": "our DFT code", "values": {"volume": 11.32, "a": 4.491}, "minus_measured": {"volume": -0.49, "a": -0.064}, "volume_above_measured_percent": -4.2, "magnetic_order": "antiferromagnetic", "vCPU_hours": 4.1, "longest_run": "Our DFT code, r²SCAN+rVV10 relaxation (8 atoms, 500 k-points, spin-polarised, 11 steps): 2.8 min on 16 vCPUs (AMD EPYC)"}, {"method": "SCAN", "program": "VASP 6.6.1", "values": {"volume": 11.26, "a": 4.483}, "minus_measured": {"volume": -0.55, "a": -0.072}, "volume_above_measured_percent": -4.7, "magnetic_order": "antiferromagnetic"}], "hybrid functionals": [{"method": "B3LYP", "program": "our DFT code", "values": {"volume": 14.8}, "minus_measured": {"volume": 2.99}, "volume_above_measured_percent": 25.3, "magnetic_order": "antiferromagnetic", "vCPU_hours": 18, "longest_run": "Our DFT code, B3LYP relaxation (8 atoms, 128 k-points, spin-polarised, 10 steps): 24 min on 16 vCPUs (Intel Xeon)"}, {"method": "HSE06", "program": "our DFT code", "values": {"volume": 14.56}, "minus_measured": {"volume": 2.75}, "volume_above_measured_percent": 23.3, "magnetic_order": "antiferromagnetic", "vCPU_hours": 16, "longest_run": "Our DFT code, HSE06 relaxation (8 atoms, 128 k-points, spin-polarised, 12 steps): 12 min on 16 vCPUs (AMD EPYC)"}, {"method": "HSE06+D3", "program": "our DFT code", "values": {"volume": 13.75}, "minus_measured": {"volume": 1.94}, "volume_above_measured_percent": 16.4, "magnetic_order": "antiferromagnetic", "vCPU_hours": 16, "longest_run": "Our DFT code, HSE06+D3 relaxation (8 atoms, 128 k-points, spin-polarised, 11 steps): 26 min on 16 vCPUs (Intel Xeon)"}, {"method": "HSEsol", "program": "our DFT code", "values": {"volume": 13.98}, "minus_measured": {"volume": 2.17}, "volume_above_measured_percent": 18.3, "magnetic_order": "antiferromagnetic", "vCPU_hours": 13, "longest_run": "Our DFT code, HSEsol relaxation (8 atoms, 128 k-points, spin-polarised, 11 steps): 21 min on 16 vCPUs (Intel Xeon)"}, {"method": "PBE0", "program": "our DFT code", "values": {"volume": 14.53}, "minus_measured": {"volume": 2.72}, "volume_above_measured_percent": 23.0, "magnetic_order": "antiferromagnetic", "vCPU_hours": 13, "longest_run": "Our DFT code, PBE0 relaxation (8 atoms, 128 k-points, spin-polarised, 11 steps): 10 min on 16 vCPUs (AMD EPYC)"}, {"method": "r²SCAN0", "program": "our DFT code", "values": {"volume": 14.81}, "minus_measured": {"volume": 3.0}, "volume_above_measured_percent": 25.4, "magnetic_order": "antiferromagnetic", "vCPU_hours": 12, "longest_run": "Our DFT code, r²SCAN0 relaxation (8 atoms, 128 k-points, spin-polarised, 8 steps): 15 min on 16 vCPUs (Intel Xeon)"}, {"method": "r²SCANh", "program": "our DFT code", "values": {"volume": 14.15}, "minus_measured": {"volume": 2.34}, "volume_above_measured_percent": 19.8, "magnetic_order": "antiferromagnetic", "vCPU_hours": 11, "longest_run": "Our DFT code, r²SCANh relaxation (8 atoms, 128 k-points, spin-polarised, 17 steps): 17 min on 16 vCPUs (AMD EPYC)"}]}, "without_a_value": [{"methods": ["PBE+U in our DFT code"], "why": "Our set-up doesn't run it: PBE+U's Hubbard U and elements' energies were fitted to oxides, and don't hold in an alloy."}, {"methods": ["r²SCAN-L in VASP"], "why": "It gave no result. The electrons settled in another state when the bands were calculated."}], "notes_on_the_results": {"notes_on_several_methods": [{"methods": ["B3LYP", "HSE06", "HSE06+D3", "HSEsol", "PBE0", "r²SCAN0", "r²SCANh"], "note": "Its relaxed structure has space group R-3c."}]}}